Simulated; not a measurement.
{"formula": "Ti", "space_group": "P6_3/mmc", "property": "thermal expansion", "units": {"linear thermal expansion": "10⁻⁶/K", "linear thermal expansion along c": "10⁻⁶/K", "linear thermal expansion in the basal plane": "10⁻⁶/K"}, "notes": ["The starting structure is a measured one from the Crystallography Open Database, with 2 atoms in the primitive cell.", "A method without structure_from relaxed the crystal itself. Its time sums all of its runs on this crystal, with any search of magnetic orders. A method with structure_from starts from that ground state, whose runs its time leaves out, and so does one with relaxed_again_from, which then relaxes the crystal by its own method. Runs on elements and free atoms, which many crystals share, are mostly left out too. Machines differ, so like runs' times can differ severalfold. K-points are counted before symmetry."], "notes_on_several_methods": [{"methods": "all", "note": "This first-order formula was chosen here over the full quasi-harmonic one because it matched measured expansions better, and this crystal may have been among those compared."}], "measured": [{"quantity": "linear thermal expansion", "value": 8.22, "conditions": "at 300 K, by X-ray diffraction, on a polycrystal", "source": "Nishiyama et al., arXiv:2609.33302, 2026"}, {"quantity": "linear thermal expansion along c", "value": 6.51, "conditions": "along c, at 300 K, by X-ray diffraction, on a polycrystal", "source": "Nishiyama et al., arXiv:2609.33302, 2026"}, {"quantity": "linear thermal expansion in the basal plane", "value": 9.37, "conditions": "in the basal plane, at 300 K, by X-ray diffraction, on a polycrystal", "source": "Nishiyama et al., arXiv:2609.33302, 2026"}, {"quantity": "Grüneisen parameter", "value": 1.15, "conditions": "from expansion, compressibility and heat capacity", "source": "assessed by Murali et al., arXiv:1504.03537, 2015"}], "calculated": {"learned potentials": [{"method": "PET-MAD, quasi-harmonic to first order, on a structure that the potential relaxed and DFT didn't, at 300 K", "program": "the learned potential PET-MAD", "relaxed_again_from": "r²SCAN", "calculation": "quasi-harmonic phonons in a learned potential", "qualified_as": {"linear thermal expansion": "a mean over directions"}, "notes": ["The axes are those of its cell in P6_3/mmc, with a = 2.93 and c = 4.68 Å. The values along them are very unsure: the length of our pulls alone can part two equivalent directions by 10 × 10⁻⁶/K, as it did when hcp Zr was treated as orthorhombic. It leaves out electrons, spins, defects, melting and other changes of phase, and any anharmonicity beyond the modes' shift with strain."], "values": {"linear thermal expansion": 5.98, "linear thermal expansion along c": 2.68, "linear thermal expansion in the basal plane": 7.63, "Grüneisen parameter": 0.784}, "minus_measured": {"linear thermal expansion": -2.24, "linear thermal expansion along c": -3.83, "linear thermal expansion in the basal plane": -1.74, "Grüneisen parameter": -0.366}, "vCPU_hours": 0.039, "longest_run": "The learned potential PET-MAD, relaxation, and quasi-harmonic phonons in supercells (2-atom unit cell): 23 s on 4 vCPUs (Intel Xeon)"}, {"method": "PET-OMAD, quasi-harmonic to first order, on a structure that the potential relaxed and DFT didn't, at 300 K", "program": "the learned potential PET-OMAD", "relaxed_again_from": "r²SCAN", "calculation": "quasi-harmonic phonons in a learned potential", "qualified_as": {"linear thermal expansion": "a mean over directions"}, "values": {"linear thermal expansion": 6.06, "linear thermal expansion along c": 3.43, "linear thermal expansion in the basal plane": 7.37, "Grüneisen parameter": 0.793}, "minus_measured": {"linear thermal expansion": -2.16, "linear thermal expansion along c": -3.08, "linear thermal expansion in the basal plane": -2.0, "Grüneisen parameter": -0.357}, "vCPU_hours": 0.036, "longest_run": "The learned potential PET-OMAD, relaxation, and quasi-harmonic phonons in supercells (2-atom unit cell): 22 s on 4 vCPUs (Intel Xeon)", "notes_on_the_results": {"notes": ["The axes are those of its cell in P6_3/mmc, with a = 2.90 and c = 4.58 Å. The values along them are very unsure: the length of our pulls alone can part two equivalent directions by 10 × 10⁻⁶/K, as it did when hcp Zr was treated as orthorhombic."]}}, {"method": "PET-OMat, quasi-harmonic to first order, on a structure that the potential relaxed and DFT didn't, at 300 K", "program": "the learned potential PET-OMat", "relaxed_again_from": "r²SCAN", "calculation": "quasi-harmonic phonons in a learned potential", "qualified_as": {"linear thermal expansion": "a mean over directions"}, "notes": ["The axes are those of its cell in P6_3/mmc, with a = 2.93 and c = 4.66 Å. The values along them are very unsure: the length of our pulls alone can part two equivalent directions by 10 × 10⁻⁶/K, as it did when hcp Zr was treated as orthorhombic. It leaves out electrons, spins, defects, melting and other changes of phase, and any anharmonicity beyond the modes' shift with strain."], "values": {"linear thermal expansion": 0.357, "linear thermal expansion along c": 12.3, "linear thermal expansion in the basal plane": -5.63, "Grüneisen parameter": 0.043}, "minus_measured": {"linear thermal expansion": -7.863, "linear thermal expansion along c": 5.8, "linear thermal expansion in the basal plane": -15.0, "Grüneisen parameter": -1.107}, "vCPU_hours": 0.031, "longest_run": "The learned potential PET-OMat, relaxation, and quasi-harmonic phonons in supercells (2-atom unit cell): 21 s on 4 vCPUs (Intel Xeon)"}], "GGAs": [{"method": "PBEsol, quasi-harmonic to first order, at 300 K, on the crystal relaxed again in that", "program": "The DFT code; the learned potential PET-OMAD; the learned potential PET-MAD; the learned potential PET-OMat", "relaxed_again_from": "r²SCAN", "calculation": "quasi-harmonic phonons", "qualified_as": {"linear thermal expansion": "a mean over directions"}, "notes": ["Learned potentials only chose its wavevectors and screened its stability."], "values": {"linear thermal expansion": 7.64, "linear thermal expansion along c": 3.25, "linear thermal expansion in the basal plane": 9.84, "Grüneisen parameter": 1.13}, "minus_measured": {"linear thermal expansion": -0.58, "linear thermal expansion along c": -3.26, "linear thermal expansion in the basal plane": 0.47, "Grüneisen parameter": -0.02}, "vCPU_hours": 21, "longest_run": "PBEsol single point (24 atoms, 96 k-points): 52 s on 16 vCPUs (Intel Xeon)", "notes_on_the_results": {"notes": ["In our test the first-order coefficient in plain PBEsol was 12% too low for Ti, and 14% for Cu."]}}], "meta-GGAs": [{"method": "r²SCAN, quasi-harmonic to first order, at 300 K", "program": "The DFT code; the learned potential PET-OMAD; the learned potential PET-MAD; the learned potential PET-OMat", "structure_from": "r²SCAN", "calculation": "quasi-harmonic phonons", "qualified_as": {"linear thermal expansion": "a mean over directions"}, "notes": ["Learned potentials only chose its wavevectors and screened its stability.", "In our test the first-order coefficient in plain r²SCAN was 15% too low for Ti, and 11% for Cu."], "values": {"linear thermal expansion": 7.34, "linear thermal expansion along c": 5.16, "linear thermal expansion in the basal plane": 8.43, "Grüneisen parameter": 1.11}, "minus_measured": {"linear thermal expansion": -0.88, "linear thermal expansion along c": -1.35, "linear thermal expansion in the basal plane": -0.94, "Grüneisen parameter": -0.04}, "vCPU_hours": 51, "longest_run": "r²SCAN single point (24 atoms, 96 k-points): 1.8 min on 16 vCPUs (Intel Xeon)"}]}}